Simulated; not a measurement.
{"formula": "CuFeO2", "space_group": "R-3m", "property": "formation and cohesive energy", "units": {"formation energy": "eV per atom", "cohesive energy": "eV per atom"}, "notes": ["A measured enthalpy of formation is usually for about 298 K, and from the elements in their standard states. It includes zero-point motion and the heat that the compound and its elements take up from 0 K, which a calculated formation energy leaves out.", "The measured volume is a single paper's, mostly at room temperature, and other papers' can differ from it by 1 or 2%.", "The starting structure is a measured one from the Crystallography Open Database, with 4 atoms in the primitive cell.", "The ground states with a U are in r²SCAN+U (U = 2.5 eV on Fe) and PBE+U (U = 3.5 eV on Fe).", "Each ground state has the lowest of a few collinear magnetic orders, which needn't be the real crystal's.", "A method without structure_from relaxed the crystal itself. Its time sums all of its runs on this crystal, with any search of magnetic orders. A method with structure_from starts from that ground state, whose runs its time leaves out, and so does one with relaxed_again_from, which then relaxes the crystal by its own method. Runs on elements and free atoms, which many crystals share, are mostly left out too. Machines differ, so like runs' times can differ severalfold. K-points are counted before symmetry."], "notes_on_several_methods": [{"methods": ["r²SCAN", "r²SCAN+D3", "r²SCAN+D4", "r²SCAN+rVV10", "r²SCAN+U"], "note": "r²SCAN binds monovalent Cu in oxides too weakly against divalent Cu and the metal, by about 0.1 eV for each Cu atom in our test against measurement. So it makes Cu₂O unstable against CuO and Cu, though the real one is stable."}], "measured": [{"quantity": "enthalpy of formation", "value": -1.329, "conditions": "at room temperature, taken here to be of the form with space group R-3m", "source": "quoted by Friedrich et al., arXiv:1811.08952, 2018"}, {"quantity": "cohesive energy", "value": 4.57, "conditions": "as an enthalpy, which we made from the first enthalpy of formation above and the elements' measured enthalpies of atomisation at 298 K", "source": "for the elements, Cox et al., CODATA Key Values for Thermodynamics, 1989; McBride et al., NASA Glenn Coefficients for Calculating Thermodynamic Properties of Individual Species, 2002", "remark": "Vibrations, and the free atoms' spin–orbit coupling, usually put such a value below the cohesive energy that is calculated without them, most of all with light or with heavy elements."}], "calculated": {"GGAs": [{"method": "revPBE", "program": "our DFT code", "values": {"formation energy": -0.816}, "minus_measured": {"formation energy": 0.513}, "volume_above_measured_percent": 4.5, "magnetic_order": "antiferromagnetic", "vCPU_hours": 3.1, "longest_run": "Our DFT code, revPBE single point with band energies (16 atoms, 1,568 k-points, bands at 17 k-points, spin-polarised): 2.0 min on 16 vCPUs (Intel Xeon)"}, {"method": "RPBE", "program": "our DFT code", "values": {"formation energy": -0.821}, "minus_measured": {"formation energy": 0.508}, "volume_above_measured_percent": 5.5, "magnetic_order": "antiferromagnetic", "vCPU_hours": 2.4, "longest_run": "Our DFT code, RPBE single point (16 atoms, 128 k-points, spin-polarised, light settings): 66 s on 4 vCPUs (Intel Xeon)"}], "GGAs with dispersion forces": [{"method": "BEEF-vdW", "program": "VASP 6.6.1", "values": {"formation energy": -0.965}, "minus_measured": {"formation energy": 0.364}, "volume_above_measured_percent": 4.2, "magnetic_order": "antiferromagnetic"}], "meta-GGAs": [{"method": "LAK", "program": "VASP 6.6.1", "values": {"formation energy": -1.386}, "minus_measured": {"formation energy": -0.057}, "volume_above_measured_percent": 3.4, "magnetic_order": "antiferromagnetic"}, {"method": "r²SCAN", "program": "our DFT code", "values": {"formation energy": -1.216, "cohesive energy": 4.78}, "minus_measured": {"formation energy": 0.113, "cohesive energy": 0.21}, "volume_above_measured_percent": -0.8, "magnetic_order": "antiferromagnetic", "vCPU_hours": 0.71, "longest_run": "Our DFT code, r²SCAN single point with band energies (16 atoms, 216 k-points, bands at 191 k-points, spin-polarised): 42 s on 16 vCPUs (AMD EPYC)"}, {"method": "r²SCAN+D3", "program": "our DFT code", "values": {"formation energy": -1.203}, "minus_measured": {"formation energy": 0.126}, "volume_above_measured_percent": -1.8, "magnetic_order": "antiferromagnetic", "vCPU_hours": 1.0, "longest_run": "Our DFT code, r²SCAN+D3 relaxation (16 atoms, 120 k-points, spin-polarised, 6 steps): 50 s on 16 vCPUs (Intel Xeon)"}, {"method": "r²SCAN+D4", "program": "our DFT code", "values": {"formation energy": -1.248}, "minus_measured": {"formation energy": 0.081}, "volume_above_measured_percent": -1.7, "magnetic_order": "antiferromagnetic", "vCPU_hours": 0.73, "longest_run": "Our DFT code, r²SCAN+D4 single point with band energies (16 atoms, 216 k-points, bands at 191 k-points, spin-polarised): 36 s on 16 vCPUs (AMD EPYC)"}, {"method": "r²SCAN+rVV10", "program": "our DFT code", "values": {"formation energy": -1.241, "cohesive energy": 4.93}, "minus_measured": {"formation energy": 0.088, "cohesive energy": 0.36}, "volume_above_measured_percent": -1.8, "magnetic_order": "antiferromagnetic", "vCPU_hours": 0.76, "longest_run": "Our DFT code, r²SCAN+rVV10 single point with band energies (16 atoms, 216 k-points, bands at 191 k-points, spin-polarised): 40 s on 16 vCPUs (Intel Xeon)"}], "functionals with a Hubbard U": [{"method": "PBE+U", "program": "our DFT code", "is_fitted_to_such_measurements": true, "notes": ["The reference energies of O₂, F₂, Cl₂ and each metal with a U, and most values of U, were fitted to measured formation enthalpies, which may have included this crystal's."], "values": {"formation energy": -1.246}, "minus_measured": {"formation energy": 0.083}, "volume_above_measured_percent": 4.0, "magnetic_order": "antiferromagnetic", "vCPU_hours": 0.54, "longest_run": "Our DFT code, PBE+U single point with band energies (16 atoms, 216 k-points, bands at 202 k-points, spin-polarised): 46 s on 16 vCPUs (Intel Xeon)"}, {"method": "r²SCAN+U", "program": "our DFT code", "is_fitted_to_such_measurements": true, "notes": ["The reference energies of O₂, F₂, Cl₂ and each metal with a U, and most values of U, were fitted to measured formation enthalpies, which may have included this crystal's."], "values": {"formation energy": -1.264}, "minus_measured": {"formation energy": 0.065}, "volume_above_measured_percent": 0.1, "magnetic_order": "antiferromagnetic", "vCPU_hours": 1.2, "longest_run": "Our DFT code, r²SCAN+U single point with band energies (16 atoms, 256 k-points, bands at 205 k-points, spin-polarised): 56 s on 16 vCPUs (AMD EPYC)"}], "hybrid functionals": [{"method": "B3LYP", "program": "our DFT code", "values": {"formation energy": -1.353}, "minus_measured": {"formation energy": -0.024}, "volume_above_measured_percent": 3.3, "magnetic_order": "antiferromagnetic", "vCPU_hours": 9.4, "longest_run": "Our DFT code, B3LYP relaxation (16 atoms, 64 k-points, spin-polarised, 7 steps): 14 min on 16 vCPUs (AMD EPYC)"}, {"method": "HSE06", "program": "our DFT code", "values": {"formation energy": -1.279}, "minus_measured": {"formation energy": 0.05}, "volume_above_measured_percent": 0.3, "magnetic_order": "antiferromagnetic", "vCPU_hours": 15, "longest_run": "Our DFT code, HSE06 relaxation (16 atoms, 64 k-points, spin-polarised, 5 steps): 22 min on 16 vCPUs (Intel Xeon)"}, {"method": "HSE06+D3", "program": "our DFT code", "values": {"formation energy": -1.225}, "minus_measured": {"formation energy": 0.104}, "volume_above_measured_percent": -2.0, "magnetic_order": "antiferromagnetic", "vCPU_hours": 12, "longest_run": "Our DFT code, HSE06 single point with band energies (8 atoms, 100 k-points, bands at 2 k-points, spin-polarised): 15 min on 16 vCPUs (Intel Xeon)"}, {"method": "HSEsol", "program": "our DFT code", "values": {"formation energy": -1.302}, "minus_measured": {"formation energy": 0.027}, "volume_above_measured_percent": -2.7, "magnetic_order": "antiferromagnetic", "vCPU_hours": 11, "longest_run": "Our DFT code, HSEsol relaxation (16 atoms, 64 k-points, spin-polarised, 4 steps): 12 min on 16 vCPUs (Intel Xeon)"}, {"method": "PBE0", "program": "our DFT code", "values": {"formation energy": -1.289}, "minus_measured": {"formation energy": 0.04}, "volume_above_measured_percent": 0.2, "magnetic_order": "antiferromagnetic", "vCPU_hours": 10.0, "longest_run": "Our DFT code, PBE0 relaxation (16 atoms, 64 k-points, spin-polarised, 5 steps): 11 min on 16 vCPUs (AMD EPYC)"}, {"method": "r²SCAN0", "program": "our DFT code", "values": {"formation energy": -1.518}, "minus_measured": {"formation energy": -0.189}, "volume_above_measured_percent": -1.5, "magnetic_order": "antiferromagnetic", "vCPU_hours": 18, "longest_run": "Our DFT code, r²SCAN0 single point with band energies (8 atoms, 100 k-points, bands at 2 k-points, spin-polarised): 23 min on 16 vCPUs (Intel Xeon)"}, {"method": "r²SCANh", "program": "our DFT code", "values": {"formation energy": -1.332}, "minus_measured": {"formation energy": -0.003}, "volume_above_measured_percent": -1.0, "magnetic_order": "antiferromagnetic, undecided", "vCPU_hours": 8.5, "longest_run": "Our DFT code, r²SCANh relaxation (4 atoms, 256 k-points, spin-polarised, 5 steps): 8.5 min on 16 vCPUs (AMD EPYC)"}]}, "without_a_value": [{"methods": ["SCAN in VASP"], "why": "Our set-up doesn't run it."}, {"methods": ["r²SCAN-L in VASP"], "why": "Our set-up doesn't run it."}, {"methods": ["OFR2 in VASP"], "why": "Our set-up doesn't run it."}]}